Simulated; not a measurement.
{"formula": "CuFeO2", "space_group": "R-3m", "property": "cell", "units": {"volume": "Å³ per atom", "a": "Å", "c": "Å"}, "notes": ["The measured volume is a single paper's, mostly at room temperature, and other papers' can differ from it by 1 or 2%.", "A calculated cell leaves out zero-point and thermal expansion, unless its method names them.", "The starting structure is a measured one from the Crystallography Open Database, with 4 atoms in the primitive cell.", "The ground states with a U are in r²SCAN+U (U = 2.5 eV on Fe) and PBE+U (U = 3.5 eV on Fe).", "Each ground state has the lowest of a few collinear magnetic orders, which needn't be the real crystal's.", "A method without structure_from relaxed the crystal itself. Its time sums all of its runs on this crystal, with any search of magnetic orders. A method with structure_from starts from that ground state, whose runs its time leaves out, and so does one with relaxed_again_from, which then relaxes the crystal by its own method. Runs on elements and free atoms, which many crystals share, are mostly left out too. Machines differ, so like runs' times can differ severalfold. K-points are counted before symmetry."], "measured": [{"quantity": "volume", "value": 11.41, "conditions": "at an unlisted temperature", "source": "Solid State Sciences 5, 1239, 2003; COD 1533117"}, {"quantity": "a", "value": 3.035, "conditions": "at an unlisted temperature", "source": "Solid State Sciences 5, 1239, 2003; COD 1533117"}, {"quantity": "c", "value": 17.166, "conditions": "at an unlisted temperature", "source": "Solid State Sciences 5, 1239, 2003; COD 1533117"}], "calculated": {"GGAs": [{"method": "revPBE", "program": "our DFT code", "values": {"volume": 11.92, "a": 3.092, "c": 17.281}, "minus_measured": {"volume": 0.51, "a": 0.057, "c": 0.115}, "volume_above_measured_percent": 4.5, "magnetic_order": "antiferromagnetic", "vCPU_hours": 3.1, "longest_run": "Our DFT code, revPBE single point with band energies (16 atoms, 1,568 k-points, bands at 17 k-points, spin-polarised): 2.0 min on 16 vCPUs (Intel Xeon)"}, {"method": "RPBE", "program": "our DFT code", "values": {"volume": 12.04, "a": 3.104, "c": 17.32}, "minus_measured": {"volume": 0.63, "a": 0.069, "c": 0.154}, "volume_above_measured_percent": 5.5, "magnetic_order": "antiferromagnetic", "vCPU_hours": 2.4, "longest_run": "Our DFT code, RPBE single point (16 atoms, 128 k-points, spin-polarised, light settings): 66 s on 4 vCPUs (Intel Xeon)"}], "GGAs with dispersion forces": [{"method": "BEEF-vdW", "program": "VASP 6.6.1", "values": {"volume": 11.89, "a": 3.087, "c": 17.294}, "minus_measured": {"volume": 0.48, "a": 0.052, "c": 0.128}, "volume_above_measured_percent": 4.2, "magnetic_order": "antiferromagnetic"}], "meta-GGAs": [{"method": "LAK", "program": "VASP 6.6.1", "values": {"volume": 11.8, "a": 3.078, "c": 17.254}, "minus_measured": {"volume": 0.39, "a": 0.043, "c": 0.088}, "volume_above_measured_percent": 3.4, "magnetic_order": "antiferromagnetic"}, {"method": "r²SCAN", "program": "our DFT code", "values": {"volume": 11.32, "a": 3.03, "c": 17.083}, "minus_measured": {"volume": -0.09, "a": -0.005, "c": -0.083}, "volume_above_measured_percent": -0.8, "magnetic_order": "antiferromagnetic", "vCPU_hours": 0.71, "longest_run": "Our DFT code, r²SCAN single point with band energies (16 atoms, 216 k-points, bands at 191 k-points, spin-polarised): 42 s on 16 vCPUs (AMD EPYC)"}, {"method": "r²SCAN+D3", "program": "our DFT code", "values": {"volume": 11.21, "a": 3.016, "c": 17.071}, "minus_measured": {"volume": -0.2, "a": -0.019, "c": -0.095}, "volume_above_measured_percent": -1.8, "magnetic_order": "antiferromagnetic", "vCPU_hours": 1.0, "longest_run": "Our DFT code, r²SCAN+D3 relaxation (16 atoms, 120 k-points, spin-polarised, 6 steps): 50 s on 16 vCPUs (Intel Xeon)"}, {"method": "r²SCAN+D4", "program": "our DFT code", "values": {"volume": 11.22, "a": 3.018, "c": 17.065}, "minus_measured": {"volume": -0.19, "a": -0.017, "c": -0.101}, "volume_above_measured_percent": -1.7, "magnetic_order": "antiferromagnetic", "vCPU_hours": 0.73, "longest_run": "Our DFT code, r²SCAN+D4 single point with band energies (16 atoms, 216 k-points, bands at 191 k-points, spin-polarised): 36 s on 16 vCPUs (AMD EPYC)"}, {"method": "r²SCAN+rVV10", "program": "our DFT code", "values": {"volume": 11.2, "a": 3.015, "c": 17.075}, "minus_measured": {"volume": -0.21, "a": -0.02, "c": -0.091}, "volume_above_measured_percent": -1.8, "magnetic_order": "antiferromagnetic", "vCPU_hours": 0.76, "longest_run": "Our DFT code, r²SCAN+rVV10 single point with band energies (16 atoms, 216 k-points, bands at 191 k-points, spin-polarised): 40 s on 16 vCPUs (Intel Xeon)"}], "functionals with a Hubbard U": [{"method": "PBE+U", "program": "our DFT code", "values": {"volume": 11.87, "a": 3.091, "c": 17.214}, "minus_measured": {"volume": 0.46, "a": 0.056, "c": 0.048}, "volume_above_measured_percent": 4.0, "magnetic_order": "antiferromagnetic", "vCPU_hours": 0.54, "longest_run": "Our DFT code, PBE+U single point with band energies (16 atoms, 216 k-points, bands at 202 k-points, spin-polarised): 46 s on 16 vCPUs (Intel Xeon)"}, {"method": "r²SCAN+U", "program": "our DFT code", "values": {"volume": 11.42, "a": 3.04, "c": 17.134}, "minus_measured": {"volume": 0.01, "a": 0.005, "c": -0.032}, "volume_above_measured_percent": 0.1, "magnetic_order": "antiferromagnetic", "vCPU_hours": 1.2, "longest_run": "Our DFT code, r²SCAN+U single point with band energies (16 atoms, 256 k-points, bands at 205 k-points, spin-polarised): 56 s on 16 vCPUs (AMD EPYC)"}], "hybrid functionals": [{"method": "B3LYP", "program": "our DFT code", "values": {"volume": 11.79, "a": 3.081, "c": 17.203}, "minus_measured": {"volume": 0.38, "a": 0.046, "c": 0.037}, "volume_above_measured_percent": 3.3, "magnetic_order": "antiferromagnetic", "vCPU_hours": 9.4, "longest_run": "Our DFT code, B3LYP relaxation (16 atoms, 64 k-points, spin-polarised, 7 steps): 14 min on 16 vCPUs (AMD EPYC)"}, {"method": "HSE06", "program": "our DFT code", "values": {"volume": 11.44, "a": 3.038, "c": 17.174}, "minus_measured": {"volume": 0.03, "a": 0.003, "c": 0.008}, "volume_above_measured_percent": 0.3, "magnetic_order": "antiferromagnetic", "vCPU_hours": 15, "longest_run": "Our DFT code, HSE06 relaxation (16 atoms, 64 k-points, spin-polarised, 5 steps): 22 min on 16 vCPUs (Intel Xeon)"}, {"method": "HSE06+D3", "program": "our DFT code", "values": {"volume": 11.19, "a": 3.008, "c": 17.134}, "minus_measured": {"volume": -0.22, "a": -0.027, "c": -0.032}, "volume_above_measured_percent": -2.0, "magnetic_order": "antiferromagnetic", "vCPU_hours": 12, "longest_run": "Our DFT code, HSE06 single point with band energies (8 atoms, 100 k-points, bands at 2 k-points, spin-polarised): 15 min on 16 vCPUs (Intel Xeon)"}, {"method": "HSEsol", "program": "our DFT code", "values": {"volume": 11.11, "a": 3.006, "c": 17.031}, "minus_measured": {"volume": -0.3, "a": -0.029, "c": -0.135}, "volume_above_measured_percent": -2.7, "magnetic_order": "antiferromagnetic", "vCPU_hours": 11, "longest_run": "Our DFT code, HSEsol relaxation (16 atoms, 64 k-points, spin-polarised, 4 steps): 12 min on 16 vCPUs (Intel Xeon)"}, {"method": "PBE0", "program": "our DFT code", "values": {"volume": 11.43, "a": 3.038, "c": 17.17}, "minus_measured": {"volume": 0.02, "a": 0.003, "c": 0.004}, "volume_above_measured_percent": 0.2, "magnetic_order": "antiferromagnetic", "vCPU_hours": 10.0, "longest_run": "Our DFT code, PBE0 relaxation (16 atoms, 64 k-points, spin-polarised, 5 steps): 11 min on 16 vCPUs (AMD EPYC)"}, {"method": "r²SCAN0", "program": "our DFT code", "values": {"volume": 11.24, "a": 3.018, "c": 17.101}, "minus_measured": {"volume": -0.17, "a": -0.017, "c": -0.065}, "volume_above_measured_percent": -1.5, "magnetic_order": "antiferromagnetic", "vCPU_hours": 18, "longest_run": "Our DFT code, r²SCAN0 single point with band energies (8 atoms, 100 k-points, bands at 2 k-points, spin-polarised): 23 min on 16 vCPUs (Intel Xeon)"}, {"method": "r²SCANh", "program": "our DFT code", "values": {"volume": 11.3, "a": 3.029, "c": 17.066}, "minus_measured": {"volume": -0.11, "a": -0.006, "c": -0.1}, "volume_above_measured_percent": -1.0, "magnetic_order": "antiferromagnetic, undecided", "vCPU_hours": 8.5, "longest_run": "Our DFT code, r²SCANh relaxation (4 atoms, 256 k-points, spin-polarised, 5 steps): 8.5 min on 16 vCPUs (AMD EPYC)"}]}, "without_a_value": [{"methods": ["SCAN in VASP"], "why": "Our set-up doesn't run it."}, {"methods": ["r²SCAN-L in VASP"], "why": "Our set-up doesn't run it."}, {"methods": ["OFR2 in VASP"], "why": "Our set-up doesn't run it."}]}